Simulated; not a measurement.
{"formula": "Ti", "space_group": "P6_3/mmc", "property": "stiffness", "units": {"bulk modulus": "GPa", "isotropic shear modulus": "GPa", "isotropic Young's modulus": "GPa", "elastic constant C₁₁": "GPa", "elastic constant C₁₂": "GPa", "elastic constant C₁₃": "GPa", "elastic constant C₃₃": "GPa", "elastic constant C₄₄": "GPa"}, "notes": ["Crystals usually soften as they warm, so a modulus that is measured at room temperature tends to lie below the true one at 0 K.", "The starting structure is a measured one from the Crystallography Open Database, with 2 atoms in the primitive cell.", "A method without structure_from relaxed the crystal itself. Its time sums all of its runs on this crystal, with any search of magnetic orders. A method with structure_from starts from that ground state, whose runs its time leaves out, and so does one with relaxed_again_from, which then relaxes the crystal by its own method. Runs on elements and free atoms, which many crystals share, are mostly left out too. Machines differ, so like runs' times can differ severalfold. K-points are counted before symmetry."], "notes_on_several_methods": [{"methods": ["B3LYP", "PBE0", "r²SCAN0", "r²SCANh"], "note": "With unscreened exchange a metal's shear constants may be further off."}, {"methods": ["B3LYP", "HSEsol", "PBE0", "r²SCAN0", "r²SCANh"], "note": "Those differ slightly, which adds to the error of any difference between the runs, and can by itself fail a check."}], "caution": "Some of these results are doubtful; see the notes after them.", "measured": [{"quantity": "bulk modulus", "value": 106.4, "conditions": "at 20 °C, by resonant ultrasound spectroscopy, on a polycrystal", "source": "Ledbetter et al., Journal of Applied Physics, 2004"}, {"quantity": "isotropic shear modulus", "value": 44, "conditions": "at 20 °C, by resonant ultrasound spectroscopy, on a polycrystal", "source": "Ledbetter et al., Journal of Applied Physics, 2004"}, {"quantity": "isotropic Young's modulus", "value": 116, "conditions": "at 20 °C, by resonant ultrasound spectroscopy, on a polycrystal", "source": "Ledbetter et al., Journal of Applied Physics, 2004"}, {"quantity": "isotropic Poisson's ratio", "value": 0.318, "conditions": "at 20 °C, by resonant ultrasound spectroscopy, on a polycrystal", "source": "Ledbetter et al., Journal of Applied Physics, 2004"}, {"quantity": "elastic constant C₁₁", "value": 162.4, "conditions": "at room temperature, on a single crystal", "source": "quoted by Yousefpour and Bhattacharya, arXiv:2612.09144, 2026"}, {"quantity": "elastic constant C₁₂", "value": 92, "conditions": "at room temperature, on a single crystal", "source": "quoted by Yousefpour and Bhattacharya, arXiv:2612.09144, 2026"}, {"quantity": "elastic constant C₁₃", "value": 69, "conditions": "at room temperature, on a single crystal", "source": "quoted by Yousefpour and Bhattacharya, arXiv:2612.09144, 2026"}, {"quantity": "elastic constant C₃₃", "value": 180.7, "conditions": "at room temperature, on a single crystal", "source": "quoted by Yousefpour and Bhattacharya, arXiv:2612.09144, 2026"}, {"quantity": "elastic constant C₄₄", "value": 46.7, "conditions": "at room temperature, on a single crystal", "source": "quoted by Yousefpour and Bhattacharya, arXiv:2612.09144, 2026"}], "calculated": {"learned potentials": [{"method": "PET-MAD, Reuss's bound at 300 K, on a structure that the potential relaxed and DFT didn't", "program": "the learned potential PET-MAD", "relaxed_again_from": "r²SCAN", "calculation": "quasi-harmonic phonons in a learned potential", "values": {"bulk modulus": 98.4}, "details": {"bulk modulus": "and 97.6 at 0 K without vibrations"}, "minus_measured": {"bulk modulus": -8.0}, "vCPU_hours": 0.039, "longest_run": "The learned potential PET-MAD, relaxation, and quasi-harmonic phonons in supercells (2-atom unit cell): 23 s on 4 vCPUs (Intel Xeon)"}, {"method": "PET-OMAD, Reuss's bound at 300 K, on a structure that the potential relaxed and DFT didn't", "program": "the learned potential PET-OMAD", "relaxed_again_from": "r²SCAN", "calculation": "quasi-harmonic phonons in a learned potential", "values": {"bulk modulus": 99.2}, "details": {"bulk modulus": "and 102.0 at 0 K without vibrations"}, "minus_measured": {"bulk modulus": -7.2}, "vCPU_hours": 0.036, "longest_run": "The learned potential PET-OMAD, relaxation, and quasi-harmonic phonons in supercells (2-atom unit cell): 22 s on 4 vCPUs (Intel Xeon)"}, {"method": "PET-OMat, Reuss's bound at 300 K, on a structure that the potential relaxed and DFT didn't", "program": "the learned potential PET-OMat", "relaxed_again_from": "r²SCAN", "calculation": "quasi-harmonic phonons in a learned potential", "values": {"bulk modulus": 87.1}, "details": {"bulk modulus": "and 92.1 at 0 K without vibrations"}, "minus_measured": {"bulk modulus": -19.3}, "vCPU_hours": 0.031, "longest_run": "The learned potential PET-OMat, relaxation, and quasi-harmonic phonons in supercells (2-atom unit cell): 21 s on 4 vCPUs (Intel Xeon)"}], "the local density approximation": [{"method": "LDA", "program": "our DFT code", "structure_from": "LDA", "calculation": "small strains", "values": {"bulk modulus": 127, "isotropic shear modulus": 43.8, "isotropic Young's modulus": 118, "isotropic Poisson's ratio": 0.345, "elastic constant C₁₁": 189, "elastic constant C₁₂": 94.4, "elastic constant C₁₃": 92.8, "elastic constant C₃₃": 205, "elastic constant C₄₄": 36.6}, "minus_measured": {"bulk modulus": 21, "isotropic shear modulus": -0.2, "isotropic Young's modulus": 2, "isotropic Poisson's ratio": 0.027, "elastic constant C₁₁": 27, "elastic constant C₁₂": 2.4, "elastic constant C₁₃": 23.8, "elastic constant C₃₃": 24, "elastic constant C₄₄": -10.1}, "vCPU_hours": 0.23, "longest_run": "Our DFT code, LDA relaxation in a fixed cell for the elastic constants (2 atoms, 14,112 k-points, 3 steps): 31 s on 16 vCPUs (Intel Xeon)"}], "GGAs": [{"method": "AM05", "program": "VASP 6.6.1", "structure_from": "AM05", "calculation": "small strains", "values": {"bulk modulus": 118, "isotropic shear modulus": 47.3, "isotropic Young's modulus": 125, "isotropic Poisson's ratio": 0.324, "elastic constant C₁₁": 184, "elastic constant C₁₂": 87.8, "elastic constant C₁₃": 81.4, "elastic constant C₃₃": 198, "elastic constant C₄₄": 42.5}, "minus_measured": {"bulk modulus": 12, "isotropic shear modulus": 3.3, "isotropic Young's modulus": 9, "isotropic Poisson's ratio": 0.006, "elastic constant C₁₁": 22, "elastic constant C₁₂": -4.2, "elastic constant C₁₃": 12.4, "elastic constant C₃₃": 17, "elastic constant C₄₄": -4.2}}, {"method": "BLYP", "program": "our DFT code", "structure_from": "BLYP", "calculation": "small strains", "values": {"bulk modulus": 106, "isotropic shear modulus": 42.3, "isotropic Young's modulus": 112, "isotropic Poisson's ratio": 0.323, "elastic constant C₁₁": 164, "elastic constant C₁₂": 74.5, "elastic constant C₁₃": 75.5, "elastic constant C₃₃": 172, "elastic constant C₄₄": 37.9}, "minus_measured": {"bulk modulus": 0, "isotropic shear modulus": -1.7, "isotropic Young's modulus": -4, "isotropic Poisson's ratio": 0.005, "elastic constant C₁₁": 2, "elastic constant C₁₂": -17.5, "elastic constant C₁₃": 6.5, "elastic constant C₃₃": -9, "elastic constant C₄₄": -8.8}, "vCPU_hours": 0.18, "longest_run": "Our DFT code, BLYP relaxation in a fixed cell for the elastic constants (2 atoms, 14,112 k-points, 3 steps): 21 s on 16 vCPUs (AMD EPYC)"}, {"method": "PBE", "program": "our DFT code", "structure_from": "PBE", "calculation": "small strains", "values": {"bulk modulus": 112, "isotropic shear modulus": 47.6, "isotropic Young's modulus": 125, "isotropic Poisson's ratio": 0.314, "elastic constant C₁₁": 177, "elastic constant C₁₂": 81.3, "elastic constant C₁₃": 76.0, "elastic constant C₃₃": 188, "elastic constant C₄₄": 44.1}, "minus_measured": {"bulk modulus": 6, "isotropic shear modulus": 3.6, "isotropic Young's modulus": 9, "isotropic Poisson's ratio": -0.004, "elastic constant C₁₁": 15, "elastic constant C₁₂": -10.7, "elastic constant C₁₃": 7.0, "elastic constant C₃₃": 7, "elastic constant C₄₄": -2.6}, "vCPU_hours": 0.2, "longest_run": "Our DFT code, PBE relaxation in a fixed cell for the elastic constants (2 atoms, 14,112 k-points, 3 steps): 31 s on 16 vCPUs (Intel Xeon)"}, {"method": "PBEsol", "program": "our DFT code", "structure_from": "PBEsol", "calculation": "small strains", "values": {"bulk modulus": 119, "isotropic shear modulus": 47.1, "isotropic Young's modulus": 125, "isotropic Poisson's ratio": 0.326, "elastic constant C₁₁": 184, "elastic constant C₁₂": 88.4, "elastic constant C₁₃": 83.0, "elastic constant C₃₃": 198, "elastic constant C₄₄": 42.6}, "minus_measured": {"bulk modulus": 13, "isotropic shear modulus": 3.1, "isotropic Young's modulus": 9, "isotropic Poisson's ratio": 0.008, "elastic constant C₁₁": 22, "elastic constant C₁₂": -3.6, "elastic constant C₁₃": 14.0, "elastic constant C₃₃": 17, "elastic constant C₄₄": -4.1}, "vCPU_hours": 0.15, "longest_run": "Our DFT code, PBEsol relaxation in a fixed cell for the elastic constants (2 atoms, 14,112 k-points, 3 steps): 21 s on 16 vCPUs (AMD EPYC)"}, {"method": "PBEsol, Reuss's bound at 300 K, on the crystal relaxed again in that", "program": "Our DFT code; the learned potential PET-OMAD; the learned potential PET-MAD; the learned potential PET-OMat", "relaxed_again_from": "r²SCAN", "calculation": "quasi-harmonic phonons", "notes": ["Learned potentials only chose its wavevectors and screened its stability."], "values": {"bulk modulus": 116}, "details": {"bulk modulus": "and 118.6 at 0 K without vibrations"}, "minus_measured": {"bulk modulus": 10}, "vCPU_hours": 21, "longest_run": "Our DFT code, PBEsol single point (24 atoms, 96 k-points): 52 s on 16 vCPUs (Intel Xeon)"}, {"method": "revPBE", "program": "our DFT code", "structure_from": "revPBE", "calculation": "small strains", "values": {"bulk modulus": 107, "isotropic shear modulus": 47.9, "isotropic Young's modulus": 125, "isotropic Poisson's ratio": 0.306, "elastic constant C₁₁": 172, "elastic constant C₁₂": 77.1, "elastic constant C₁₃": 71.0, "elastic constant C₃₃": 182, "elastic constant C₄₄": 45.1}, "minus_measured": {"bulk modulus": 1, "isotropic shear modulus": 3.9, "isotropic Young's modulus": 9, "isotropic Poisson's ratio": -0.012, "elastic constant C₁₁": 10, "elastic constant C₁₂": -14.9, "elastic constant C₁₃": 2.0, "elastic constant C₃₃": 1, "elastic constant C₄₄": -1.6}, "vCPU_hours": 0.2, "longest_run": "Our DFT code, revPBE relaxation in a fixed cell for the elastic constants (2 atoms, 14,112 k-points, 3 steps): 26 s on 16 vCPUs (AMD EPYC)"}, {"method": "RPBE", "program": "our DFT code", "structure_from": "RPBE", "calculation": "small strains", "values": {"bulk modulus": 105, "isotropic shear modulus": 48.0, "isotropic Young's modulus": 125, "isotropic Poisson's ratio": 0.302, "elastic constant C₁₁": 170, "elastic constant C₁₂": 75.6, "elastic constant C₁₃": 69.3, "elastic constant C₃₃": 180, "elastic constant C₄₄": 45.5}, "minus_measured": {"bulk modulus": -1, "isotropic shear modulus": 4.0, "isotropic Young's modulus": 9, "isotropic Poisson's ratio": -0.016, "elastic constant C₁₁": 8, "elastic constant C₁₂": -16.4, "elastic constant C₁₃": 0.3, "elastic constant C₃₃": -1, "elastic constant C₄₄": -1.2}, "vCPU_hours": 0.25, "longest_run": "Our DFT code, RPBE relaxation in a fixed cell for the elastic constants (2 atoms, 13,122 k-points, 3 steps): 28 s on 16 vCPUs (Intel Xeon)"}], "GGAs with dispersion forces": [{"method": "BEEF-vdW", "program": "VASP 6.6.1", "structure_from": "BEEF-vdW", "calculation": "small strains", "values": {"bulk modulus": 114, "isotropic shear modulus": 47.9, "isotropic Young's modulus": 126, "isotropic Poisson's ratio": 0.316, "elastic constant C₁₁": 180, "elastic constant C₁₂": 83.4, "elastic constant C₁₃": 77.3, "elastic constant C₃₃": 192, "elastic constant C₄₄": 43.8}, "minus_measured": {"bulk modulus": 8, "isotropic shear modulus": 3.9, "isotropic Young's modulus": 10, "isotropic Poisson's ratio": -0.002, "elastic constant C₁₁": 18, "elastic constant C₁₂": -8.6, "elastic constant C₁₃": 8.3, "elastic constant C₃₃": 11, "elastic constant C₄₄": -2.9}}, {"method": "optB86b-vdW", "program": "VASP 6.6.1", "structure_from": "optB86b-vdW", "calculation": "small strains", "values": {"bulk modulus": 117, "isotropic shear modulus": 47.1, "isotropic Young's modulus": 125, "isotropic Poisson's ratio": 0.323, "elastic constant C₁₁": 183, "elastic constant C₁₂": 85.4, "elastic constant C₁₃": 81.5, "elastic constant C₃₃": 194, "elastic constant C₄₄": 42.1}, "minus_measured": {"bulk modulus": 11, "isotropic shear modulus": 3.1, "isotropic Young's modulus": 9, "isotropic Poisson's ratio": 0.005, "elastic constant C₁₁": 21, "elastic constant C₁₂": -6.6, "elastic constant C₁₃": 12.5, "elastic constant C₃₃": 13, "elastic constant C₄₄": -4.6}}, {"method": "optB88-vdW", "program": "VASP 6.6.1", "structure_from": "optB88-vdW", "calculation": "small strains", "values": {"bulk modulus": 116, "isotropic shear modulus": 45.3, "isotropic Young's modulus": 120, "isotropic Poisson's ratio": 0.326, "elastic constant C₁₁": 179, "elastic constant C₁₂": 83.1, "elastic constant C₁₃": 81.7, "elastic constant C₃₃": 189, "elastic constant C₄₄": 39.9}, "minus_measured": {"bulk modulus": 10, "isotropic shear modulus": 1.3, "isotropic Young's modulus": 4, "isotropic Poisson's ratio": 0.008, "elastic constant C₁₁": 17, "elastic constant C₁₂": -8.9, "elastic constant C₁₃": 12.7, "elastic constant C₃₃": 8, "elastic constant C₄₄": -6.8}}, {"method": "PBE+D3", "program": "our DFT code", "structure_from": "PBE+D3", "calculation": "small strains", "values": {"bulk modulus": 121, "isotropic shear modulus": 49.5, "isotropic Young's modulus": 131, "isotropic Poisson's ratio": 0.32, "elastic constant C₁₁": 190, "elastic constant C₁₂": 88.7, "elastic constant C₁₃": 82.3, "elastic constant C₃₃": 204, "elastic constant C₄₄": 44.4}, "minus_measured": {"bulk modulus": 15, "isotropic shear modulus": 5.5, "isotropic Young's modulus": 15, "isotropic Poisson's ratio": 0.002, "elastic constant C₁₁": 28, "elastic constant C₁₂": -3.3, "elastic constant C₁₃": 13.3, "elastic constant C₃₃": 23, "elastic constant C₄₄": -2.3}, "vCPU_hours": 0.15, "longest_run": "Our DFT code, PBE+D3 relaxation in a fixed cell for the elastic constants (2 atoms, 14,112 k-points, 3 steps): 21 s on 16 vCPUs (AMD EPYC)"}, {"method": "rev-vdW-DF2", "program": "VASP 6.6.1", "structure_from": "rev-vdW-DF2", "calculation": "small strains", "values": {"bulk modulus": 117, "isotropic shear modulus": 46.5, "isotropic Young's modulus": 123, "isotropic Poisson's ratio": 0.324, "elastic constant C₁₁": 181, "elastic constant C₁₂": 84.5, "elastic constant C₁₃": 81.2, "elastic constant C₃₃": 193, "elastic constant C₄₄": 41.4}, "minus_measured": {"bulk modulus": 11, "isotropic shear modulus": 2.5, "isotropic Young's modulus": 7, "isotropic Poisson's ratio": 0.006, "elastic constant C₁₁": 19, "elastic constant C₁₂": -7.5, "elastic constant C₁₃": 12.2, "elastic constant C₃₃": 12, "elastic constant C₄₄": -5.3}}, {"method": "revPBE+D3", "program": "our DFT code", "structure_from": "revPBE+D3", "calculation": "small strains", "values": {"bulk modulus": 124, "isotropic shear modulus": 52.0, "isotropic Young's modulus": 137, "isotropic Poisson's ratio": 0.316, "elastic constant C₁₁": 196, "elastic constant C₁₂": 90.3, "elastic constant C₁₃": 82.7, "elastic constant C₃₃": 214, "elastic constant C₄₄": 45.9}, "minus_measured": {"bulk modulus": 18, "isotropic shear modulus": 8.0, "isotropic Young's modulus": 21, "isotropic Poisson's ratio": -0.002, "elastic constant C₁₁": 34, "elastic constant C₁₂": -1.7, "elastic constant C₁₃": 13.7, "elastic constant C₃₃": 33, "elastic constant C₄₄": -0.8}, "vCPU_hours": 0.23, "longest_run": "Our DFT code, revPBE+D3 relaxation in a fixed cell for the elastic constants (2 atoms, 14,112 k-points, 3 steps): 33 s on 16 vCPUs (Intel Xeon)"}, {"method": "rVV10", "program": "VASP 6.6.1", "structure_from": "rVV10", "calculation": "small strains", "values": {"bulk modulus": 115, "isotropic shear modulus": 47.2, "isotropic Young's modulus": 125, "isotropic Poisson's ratio": 0.32, "elastic constant C₁₁": 180, "elastic constant C₁₂": 85.7, "elastic constant C₁₃": 78.5, "elastic constant C₃₃": 193, "elastic constant C₄₄": 43.2}, "minus_measured": {"bulk modulus": 9, "isotropic shear modulus": 3.2, "isotropic Young's modulus": 9, "isotropic Poisson's ratio": 0.002, "elastic constant C₁₁": 18, "elastic constant C₁₂": -6.3, "elastic constant C₁₃": 9.5, "elastic constant C₃₃": 12, "elastic constant C₄₄": -3.5}}, {"method": "vdW-DF-cx", "program": "VASP 6.6.1", "structure_from": "vdW-DF-cx", "calculation": "small strains", "values": {"bulk modulus": 119, "isotropic shear modulus": 47.6, "isotropic Young's modulus": 126, "isotropic Poisson's ratio": 0.324, "elastic constant C₁₁": 185, "elastic constant C₁₂": 86.7, "elastic constant C₁₃": 82.4, "elastic constant C₃₃": 197, "elastic constant C₄₄": 42.5}, "minus_measured": {"bulk modulus": 13, "isotropic shear modulus": 3.6, "isotropic Young's modulus": 10, "isotropic Poisson's ratio": 0.006, "elastic constant C₁₁": 23, "elastic constant C₁₂": -5.3, "elastic constant C₁₃": 13.4, "elastic constant C₃₃": 16, "elastic constant C₄₄": -4.2}}, {"method": "vdW-DF2", "program": "VASP 6.6.1", "structure_from": "vdW-DF2", "calculation": "small strains", "values": {"bulk modulus": 106, "isotropic shear modulus": 43.0, "isotropic Young's modulus": 114, "isotropic Poisson's ratio": 0.321, "elastic constant C₁₁": 166, "elastic constant C₁₂": 76.2, "elastic constant C₁₃": 74.1, "elastic constant C₃₃": 174, "elastic constant C₄₄": 38.5}, "minus_measured": {"bulk modulus": 0, "isotropic shear modulus": -1.0, "isotropic Young's modulus": -2, "isotropic Poisson's ratio": 0.003, "elastic constant C₁₁": 4, "elastic constant C₁₂": -15.8, "elastic constant C₁₃": 5.1, "elastic constant C₃₃": -7, "elastic constant C₄₄": -8.2}}, {"method": "vdW-DF3-opt2", "program": "VASP 6.6.1", "structure_from": "vdW-DF3-opt2", "calculation": "small strains", "values": {"bulk modulus": 118, "isotropic shear modulus": 46.4, "isotropic Young's modulus": 123, "isotropic Poisson's ratio": 0.326, "elastic constant C₁₁": 182, "elastic constant C₁₂": 85.6, "elastic constant C₁₃": 82.3, "elastic constant C₃₃": 194, "elastic constant C₄₄": 41.1}, "minus_measured": {"bulk modulus": 12, "isotropic shear modulus": 2.4, "isotropic Young's modulus": 7, "isotropic Poisson's ratio": 0.008, "elastic constant C₁₁": 20, "elastic constant C₁₂": -6.4, "elastic constant C₁₃": 13.3, "elastic constant C₃₃": 13, "elastic constant C₄₄": -5.6}}], "meta-GGAs": [{"method": "LAK", "program": "VASP 6.6.1", "structure_from": "LAK", "calculation": "small strains", "values": {"bulk modulus": 117, "isotropic shear modulus": 59.4, "isotropic Young's modulus": 153, "isotropic Poisson's ratio": 0.283, "elastic constant C₁₁": 194, "elastic constant C₁₂": 90.1, "elastic constant C₁₃": 68.7, "elastic constant C₃₃": 213, "elastic constant C₄₄": 61.4}, "minus_measured": {"bulk modulus": 11, "isotropic shear modulus": 15.4, "isotropic Young's modulus": 37, "isotropic Poisson's ratio": -0.035, "elastic constant C₁₁": 32, "elastic constant C₁₂": -1.9, "elastic constant C₁₃": -0.3, "elastic constant C₃₃": 32, "elastic constant C₄₄": 14.7}}, {"method": "MS2", "program": "VASP 6.6.1", "structure_from": "MS2", "calculation": "small strains", "values": {"bulk modulus": 122, "isotropic shear modulus": 61.0, "isotropic Young's modulus": 157, "isotropic Poisson's ratio": 0.285, "elastic constant C₁₁": 205, "elastic constant C₁₂": 83.1, "elastic constant C₁₃": 77.2, "elastic constant C₃₃": 212, "elastic constant C₄₄": 58.2}, "minus_measured": {"bulk modulus": 16, "isotropic shear modulus": 17.0, "isotropic Young's modulus": 41, "isotropic Poisson's ratio": -0.033, "elastic constant C₁₁": 43, "elastic constant C₁₂": -8.9, "elastic constant C₁₃": 8.2, "elastic constant C₃₃": 31, "elastic constant C₄₄": 11.5}}, {"method": "OFR2", "program": "VASP 6.6.1", "structure_from": "OFR2", "calculation": "small strains", "values": {"bulk modulus": 121, "isotropic shear modulus": 56.0, "isotropic Young's modulus": 146, "isotropic Poisson's ratio": 0.3, "elastic constant C₁₁": 198, "elastic constant C₁₂": 87.2, "elastic constant C₁₃": 78.4, "elastic constant C₃₃": 208, "elastic constant C₄₄": 52.9}, "minus_measured": {"bulk modulus": 15, "isotropic shear modulus": 12.0, "isotropic Young's modulus": 30, "isotropic Poisson's ratio": -0.018, "elastic constant C₁₁": 36, "elastic constant C₁₂": -4.8, "elastic constant C₁₃": 9.4, "elastic constant C₃₃": 27, "elastic constant C₄₄": 6.2}}, {"method": "revTPSS", "program": "VASP 6.6.1", "structure_from": "revTPSS", "calculation": "small strains", "values": {"bulk modulus": 121, "isotropic shear modulus": 52.3, "isotropic Young's modulus": 137, "isotropic Poisson's ratio": 0.311, "elastic constant C₁₁": 193, "elastic constant C₁₂": 88.0, "elastic constant C₁₃": 80.2, "elastic constant C₃₃": 206, "elastic constant C₄₄": 47.8}, "minus_measured": {"bulk modulus": 15, "isotropic shear modulus": 8.3, "isotropic Young's modulus": 21, "isotropic Poisson's ratio": -0.007, "elastic constant C₁₁": 31, "elastic constant C₁₂": -4.0, "elastic constant C₁₃": 11.2, "elastic constant C₃₃": 25, "elastic constant C₄₄": 1.1}}, {"method": "r²SCAN", "program": "our DFT code", "structure_from": "r²SCAN", "calculation": "small strains", "values": {"bulk modulus": 118, "isotropic shear modulus": 53.6, "isotropic Young's modulus": 139, "isotropic Poisson's ratio": 0.302, "elastic constant C₁₁": 190, "elastic constant C₁₂": 87.2, "elastic constant C₁₃": 76.4, "elastic constant C₃₃": 198, "elastic constant C₄₄": 52.2}, "minus_measured": {"bulk modulus": 12, "isotropic shear modulus": 9.6, "isotropic Young's modulus": 23, "isotropic Poisson's ratio": -0.016, "elastic constant C₁₁": 28, "elastic constant C₁₂": -4.8, "elastic constant C₁₃": 7.4, "elastic constant C₃₃": 17, "elastic constant C₄₄": 5.5}, "vCPU_hours": 0.3, "longest_run": "Our DFT code, r²SCAN relaxation in a fixed cell for the elastic constants (2 atoms, 14,112 k-points, 4 steps): 39 s on 16 vCPUs (AMD EPYC)"}, {"method": "r²SCAN", "program": "VASP 6.6.1", "structure_from": "r²SCAN", "calculation": "small strains", "values": {"bulk modulus": 117, "isotropic shear modulus": 53.6, "isotropic Young's modulus": 140, "isotropic Poisson's ratio": 0.302, "elastic constant C₁₁": 190, "elastic constant C₁₂": 86.7, "elastic constant C₁₃": 76.0, "elastic constant C₃₃": 198, "elastic constant C₄₄": 52.1}, "minus_measured": {"bulk modulus": 11, "isotropic shear modulus": 9.6, "isotropic Young's modulus": 24, "isotropic Poisson's ratio": -0.016, "elastic constant C₁₁": 28, "elastic constant C₁₂": -5.3, "elastic constant C₁₃": 7.0, "elastic constant C₃₃": 17, "elastic constant C₄₄": 5.4}}, {"method": "r²SCAN+D3", "program": "our DFT code", "structure_from": "r²SCAN+D3", "calculation": "small strains", "values": {"bulk modulus": 122, "isotropic shear modulus": 54.5, "isotropic Young's modulus": 142, "isotropic Poisson's ratio": 0.305, "elastic constant C₁₁": 196, "elastic constant C₁₂": 90.8, "elastic constant C₁₃": 79.1, "elastic constant C₃₃": 204, "elastic constant C₄₄": 52.5}, "minus_measured": {"bulk modulus": 16, "isotropic shear modulus": 10.5, "isotropic Young's modulus": 26, "isotropic Poisson's ratio": -0.013, "elastic constant C₁₁": 34, "elastic constant C₁₂": -1.2, "elastic constant C₁₃": 10.1, "elastic constant C₃₃": 23, "elastic constant C₄₄": 5.8}, "vCPU_hours": 0.32, "longest_run": "Our DFT code, r²SCAN+D3 relaxation in a fixed cell for the elastic constants (2 atoms, 14,112 k-points, 3 steps): 33 s on 16 vCPUs (AMD EPYC)"}, {"method": "r²SCAN+D4", "program": "our DFT code", "structure_from": "r²SCAN+D4", "calculation": "small strains", "values": {"bulk modulus": 118, "isotropic shear modulus": 53.8, "isotropic Young's modulus": 140, "isotropic Poisson's ratio": 0.303, "elastic constant C₁₁": 191, "elastic constant C₁₂": 88.1, "elastic constant C₁₃": 77.0, "elastic constant C₃₃": 199, "elastic constant C₄₄": 52.3}, "minus_measured": {"bulk modulus": 12, "isotropic shear modulus": 9.8, "isotropic Young's modulus": 24, "isotropic Poisson's ratio": -0.015, "elastic constant C₁₁": 29, "elastic constant C₁₂": -3.9, "elastic constant C₁₃": 8.0, "elastic constant C₃₃": 18, "elastic constant C₄₄": 5.6}, "vCPU_hours": 0.34, "longest_run": "Our DFT code, r²SCAN+D4 relaxation in a fixed cell for the elastic constants (2 atoms, 14,112 k-points, 4 steps): 40 s on 16 vCPUs (AMD EPYC)"}, {"method": "r²SCAN+rVV10", "program": "our DFT code", "structure_from": "r²SCAN+rVV10", "calculation": "small strains", "values": {"bulk modulus": 120, "isotropic shear modulus": 54.1, "isotropic Young's modulus": 141, "isotropic Poisson's ratio": 0.303, "elastic constant C₁₁": 193, "elastic constant C₁₂": 89.2, "elastic constant C₁₃": 77.7, "elastic constant C₃₃": 201, "elastic constant C₄₄": 52.6}, "minus_measured": {"bulk modulus": 14, "isotropic shear modulus": 10.1, "isotropic Young's modulus": 25, "isotropic Poisson's ratio": -0.015, "elastic constant C₁₁": 31, "elastic constant C₁₂": -2.8, "elastic constant C₁₃": 8.7, "elastic constant C₃₃": 20, "elastic constant C₄₄": 5.9}, "vCPU_hours": 0.62, "longest_run": "Our DFT code, r²SCAN+rVV10 relaxation in a fixed cell for the elastic constants (2 atoms, 14,112 k-points, 4 steps): 68 s on 16 vCPUs (Intel Xeon)"}, {"method": "r²SCAN, Reuss's bound at 300 K", "program": "Our DFT code; the learned potential PET-OMAD; the learned potential PET-MAD; the learned potential PET-OMat", "structure_from": "r²SCAN", "calculation": "quasi-harmonic phonons", "notes": ["Learned potentials only chose its wavevectors and screened its stability."], "values": {"bulk modulus": 114}, "details": {"bulk modulus": "and 116.8 at 0 K without vibrations"}, "minus_measured": {"bulk modulus": 8}, "vCPU_hours": 51, "longest_run": "Our DFT code, r²SCAN single point (24 atoms, 96 k-points): 1.8 min on 16 vCPUs (Intel Xeon)"}, {"method": "SCAN", "program": "VASP 6.6.1", "structure_from": "SCAN", "calculation": "small strains", "values": {"bulk modulus": 118, "isotropic shear modulus": 53.7, "isotropic Young's modulus": 140, "isotropic Poisson's ratio": 0.303, "elastic constant C₁₁": 195, "elastic constant C₁₂": 83.5, "elastic constant C₁₃": 78.6, "elastic constant C₃₃": 193, "elastic constant C₄₄": 49.7}, "minus_measured": {"bulk modulus": 12, "isotropic shear modulus": 9.7, "isotropic Young's modulus": 24, "isotropic Poisson's ratio": -0.015, "elastic constant C₁₁": 33, "elastic constant C₁₂": -8.5, "elastic constant C₁₃": 9.6, "elastic constant C₃₃": 12, "elastic constant C₄₄": 3.0}}], "hybrid functionals": [{"method": "B3LYP", "program": "our DFT code", "structure_from": "B3LYP", "calculation": "small strains in a hybrid", "notes": ["Our DFT code strained the relaxed crystal in B3LYP. Its stresses are corrected for a coarse k-mesh by runs of r²SCAN."], "caution": "Some of these results are doubtful; see the notes after them.", "values": {"bulk modulus": 121, "isotropic shear modulus": 70.5, "isotropic Young's modulus": 177, "isotropic Poisson's ratio": 0.257, "elastic constant C₁₁": 217, "elastic constant C₁₂": 70.0, "elastic constant C₁₃": 77.5, "elastic constant C₃₃": 208, "elastic constant C₄₄": 70.0}, "minus_measured": {"bulk modulus": 15, "isotropic shear modulus": 26.5, "isotropic Young's modulus": 61, "isotropic Poisson's ratio": -0.061, "elastic constant C₁₁": 55, "elastic constant C₁₂": -22.0, "elastic constant C₁₃": 8.5, "elastic constant C₃₃": 27, "elastic constant C₄₄": 23.3}, "vCPU_hours": 11, "longest_run": "Our DFT code, B3LYP relaxation in a fixed cell for the elastic constants (2 atoms, 1,521 k-points, 9 steps): 16 min on 16 vCPUs (Intel Xeon)", "notes_on_the_results": {"notes": ["With 2,250 k-points on the coarse mesh in place of 1,521, the bulk and shear moduli are 121 and 68.0 GPa, and single strains' stiffnesses move by up to 7%."]}}, {"method": "HSE06", "program": "our DFT code", "structure_from": "HSE06", "calculation": "small strains in HSE06", "notes": ["Our DFT code strained the relaxed crystal in HSE06. Its stresses are corrected for a coarse k-mesh by runs of r²SCAN."], "caution": "Some of these results are doubtful; see the notes after them.", "values": {"bulk modulus": 127, "isotropic shear modulus": 73.3, "isotropic Young's modulus": 185, "isotropic Poisson's ratio": 0.259, "elastic constant C₁₁": 225, "elastic constant C₁₂": 83.9, "elastic constant C₁₃": 75.1, "elastic constant C₃₃": 229, "elastic constant C₄₄": 74.0}, "minus_measured": {"bulk modulus": 21, "isotropic shear modulus": 29.3, "isotropic Young's modulus": 69, "isotropic Poisson's ratio": -0.059, "elastic constant C₁₁": 63, "elastic constant C₁₂": -8.1, "elastic constant C₁₃": 6.1, "elastic constant C₃₃": 48, "elastic constant C₄₄": 27.3}, "vCPU_hours": 4.6, "longest_run": "Our DFT code, HSE06 relaxation in a fixed cell for the elastic constants (2 atoms, 1,521 k-points, 3 steps): 4.2 min on 16 vCPUs (AMD EPYC)", "notes_on_the_results": {"notes": ["With 2,250 k-points on the coarse mesh in place of 1,521, the bulk and shear moduli are 128 and 73.1 GPa, and single strains' stiffnesses move by up to 2%."]}}, {"method": "HSE06+D3", "program": "our DFT code", "structure_from": "HSE06+D3", "calculation": "small strains in HSE06", "notes": ["Our DFT code strained the relaxed crystal in HSE06+D3. Its stresses are corrected for a coarse k-mesh by runs of r²SCAN+rVV10."], "caution": "Some of these results are doubtful; see the notes after them.", "values": {"bulk modulus": 140, "isotropic shear modulus": 78.3, "isotropic Young's modulus": 198, "isotropic Poisson's ratio": 0.264, "elastic constant C₁₁": 246, "elastic constant C₁₂": 92.8, "elastic constant C₁₃": 84.2, "elastic constant C₃₃": 247, "elastic constant C₄₄": 78.0}, "minus_measured": {"bulk modulus": 34, "isotropic shear modulus": 34.3, "isotropic Young's modulus": 82, "isotropic Poisson's ratio": -0.054, "elastic constant C₁₁": 84, "elastic constant C₁₂": 0.8, "elastic constant C₁₃": 15.2, "elastic constant C₃₃": 66, "elastic constant C₄₄": 31.3}, "vCPU_hours": 5.8, "longest_run": "Our DFT code, HSE06+D3 relaxation in a fixed cell for the elastic constants (2 atoms, 1,764 k-points, 3 steps): 5.9 min on 16 vCPUs (AMD EPYC)", "notes_on_the_results": {"notes": ["With 2,560 k-points on the coarse mesh in place of 1,764, the bulk and shear moduli are 140 and 77.9 GPa, and single strains' stiffnesses move by up to 1%."]}}, {"method": "HSEsol", "program": "our DFT code", "structure_from": "HSEsol", "calculation": "small strains in a hybrid", "notes": ["Our DFT code strained the relaxed crystal in HSEsol. Its stresses are corrected for a coarse k-mesh by runs of r²SCAN."], "caution": "Some of these results are doubtful; see the notes after them.", "values": {"bulk modulus": 133, "isotropic shear modulus": 73.5, "isotropic Young's modulus": 186, "isotropic Poisson's ratio": 0.267, "elastic constant C₁₁": 232, "elastic constant C₁₂": 88.4, "elastic constant C₁₃": 81.6, "elastic constant C₃₃": 233, "elastic constant C₄₄": 73.9}, "minus_measured": {"bulk modulus": 27, "isotropic shear modulus": 29.5, "isotropic Young's modulus": 70, "isotropic Poisson's ratio": -0.051, "elastic constant C₁₁": 70, "elastic constant C₁₂": -3.6, "elastic constant C₁₃": 12.6, "elastic constant C₃₃": 52, "elastic constant C₄₄": 27.2}, "vCPU_hours": 7.7, "longest_run": "Our DFT code, HSEsol single point for the elastic constants (2 atoms, 2,560 k-points): 5.3 min on 16 vCPUs (Intel Xeon)", "notes_on_the_results": {"notes": ["With 2,560 k-points on the coarse mesh in place of 1,764, the bulk and shear moduli are 133 and 73.4 GPa, and single strains' stiffnesses move by up to 1%."]}}, {"method": "PBE0", "program": "our DFT code", "structure_from": "PBE0", "calculation": "small strains in a hybrid", "notes": ["Our DFT code strained the relaxed crystal in PBE0. Its stresses are corrected for a coarse k-mesh by runs of r²SCAN."], "caution": "Some of these results are doubtful; see the notes after them.", "values": {"bulk modulus": 130, "isotropic shear modulus": 84.8, "isotropic Young's modulus": 209, "isotropic Poisson's ratio": 0.232, "elastic constant C₁₁": 242, "elastic constant C₁₂": 76.5, "elastic constant C₁₃": 69.5, "elastic constant C₃₃": 256, "elastic constant C₄₄": 83.5}, "minus_measured": {"bulk modulus": 24, "isotropic shear modulus": 40.8, "isotropic Young's modulus": 93, "isotropic Poisson's ratio": -0.086, "elastic constant C₁₁": 80, "elastic constant C₁₂": -15.5, "elastic constant C₁₃": 0.5, "elastic constant C₃₃": 75, "elastic constant C₄₄": 36.8}, "vCPU_hours": 9.5, "longest_run": "Our DFT code, PBE0 relaxation in a fixed cell for the elastic constants (2 atoms, 1,521 k-points, 10 steps): 10 min on 16 vCPUs (AMD EPYC)", "notes_on_the_results": {"notes": ["With 2,250 k-points on the coarse mesh in place of 1,521, the bulk and shear moduli are 129 and 79.6 GPa, and single strains' stiffnesses move by up to 12%."]}}, {"method": "r²SCAN0", "program": "our DFT code", "structure_from": "r²SCAN0", "calculation": "small strains in a hybrid", "notes": ["Our DFT code strained the relaxed crystal in r²SCAN0. Its stresses are corrected for a coarse k-mesh by runs of r²SCAN."], "caution": "Some of these results are doubtful; see the notes after them.", "values": {"bulk modulus": 133, "isotropic shear modulus": 87.1, "isotropic Young's modulus": 215, "isotropic Poisson's ratio": 0.232, "elastic constant C₁₁": 246, "elastic constant C₁₂": 81.2, "elastic constant C₁₃": 68.3, "elastic constant C₃₃": 271, "elastic constant C₄₄": 86.1}, "minus_measured": {"bulk modulus": 27, "isotropic shear modulus": 43.1, "isotropic Young's modulus": 99, "isotropic Poisson's ratio": -0.086, "elastic constant C₁₁": 84, "elastic constant C₁₂": -10.8, "elastic constant C₁₃": -0.7, "elastic constant C₃₃": 90, "elastic constant C₄₄": 39.4}, "vCPU_hours": 9.6, "longest_run": "Our DFT code, r²SCAN0 relaxation in a fixed cell for the elastic constants (2 atoms, 1,521 k-points, 10 steps): 11 min on 16 vCPUs (AMD EPYC)", "notes_on_the_results": {"notes": ["With 2,250 k-points on the coarse mesh in place of 1,521, the bulk and shear moduli are 133 and 81.6 GPa, and single strains' stiffnesses move by up to 13%."]}}, {"method": "r²SCANh", "program": "our DFT code", "structure_from": "r²SCANh", "calculation": "small strains in a hybrid", "notes": ["Our DFT code strained the relaxed crystal in r²SCANh. Its stresses are corrected for a coarse k-mesh by runs of r²SCAN."], "caution": "Some of these results are doubtful; see the notes after them.", "values": {"bulk modulus": 124, "isotropic shear modulus": 66.5, "isotropic Young's modulus": 169, "isotropic Poisson's ratio": 0.272, "elastic constant C₁₁": 213, "elastic constant C₁₂": 84.4, "elastic constant C₁₃": 76.5, "elastic constant C₃₃": 214, "elastic constant C₄₄": 67.1}, "minus_measured": {"bulk modulus": 18, "isotropic shear modulus": 22.5, "isotropic Young's modulus": 53, "isotropic Poisson's ratio": -0.046, "elastic constant C₁₁": 51, "elastic constant C₁₂": -7.6, "elastic constant C₁₃": 7.5, "elastic constant C₃₃": 33, "elastic constant C₄₄": 20.4}, "vCPU_hours": 5.0, "longest_run": "Our DFT code, r²SCANh single point for the elastic constants (2 atoms, 2,250 k-points): 3.3 min on 16 vCPUs (Intel Xeon)", "notes_on_the_results": {"notes": ["With 2,250 k-points on the coarse mesh in place of 1,521, the bulk and shear moduli are 124 and 65.8 GPa, and single strains' stiffnesses move by up to 3%."]}}], "the RPA": [{"method": "RPA", "program": "VASP 6.6.1; our DFT code", "structure_from": "r²SCAN", "calculation": "the RPA on the bulk modulus", "uncertainty_of_the_calculation": {"bulk modulus": 9}, "values": {"bulk modulus": 113}, "minus_measured": {"bulk modulus": 7}}]}, "without_a_value": [{"methods": ["AFQMC on the volume, on r²SCAN in our DFT code"], "why": "Our set-up doesn't run it: As it's set up here, AFQMC walks closed shells at one k-point, so it takes only an insulator without moments, and this crystal isn't one."}], "notes_on_the_results": {"notes_on_several_methods": [{"methods": ["B3LYP", "HSE06", "HSE06+D3", "HSEsol", "PBE0", "r²SCAN0", "r²SCANh"], "note": "r²SCAN has next to no gap there, so that correction is rough."}]}}